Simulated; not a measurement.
{"formula": "NbO2", "space_group": "I4_1/a", "property": "formation and cohesive energy", "units": {"formation energy": "eV per atom", "cohesive energy": "eV per atom"}, "notes": ["A measured enthalpy of formation is usually for about 298 K, and from the elements in their standard states. It includes zero-point motion and the heat that the compound and its elements take up from 0 K, which a calculated formation energy leaves out.", "The measured volume is a single paper's, mostly at room temperature, and other papers' can differ from it by 1 or 2%.", "The starting structure is a measured one from the Crystallography Open Database, with 48 atoms in the primitive cell.", "A method without structure_from relaxed the crystal itself. Its time sums all of its runs on this crystal, with any search of magnetic orders. A method with structure_from starts from that ground state, whose runs its time leaves out, and so does one with relaxed_again_from, which then relaxes the crystal by its own method. Runs on elements and free atoms, which many crystals share, are mostly left out too. Machines differ, so like runs' times can differ severalfold. K-points are counted before symmetry."], "measured": [{"quantity": "enthalpy of formation", "value": -2.75, "conditions": "at 298 K, taken here to be of the form with space group I4_1/a", "source": "quoted by Stevanović et al., Physical Review B, 2012"}, {"quantity": "cohesive energy", "value": 6.97, "conditions": "as an enthalpy, which we made from the first enthalpy of formation above and the elements' measured enthalpies of atomisation at 298 K", "source": "for the elements, McBride et al., NASA Glenn Coefficients for Calculating Thermodynamic Properties of Individual Species, 2002; Cox et al., CODATA Key Values for Thermodynamics, 1989", "remark": "Vibrations, and the free atoms' spin–orbit coupling, usually put such a value below the cohesive energy that is calculated without them, most of all with light or with heavy elements."}], "calculated": {"learned potentials": [{"method": "MACE-MPA-0 (a learned potential that was trained on PBE), at its own relaxed structure and not DFT's", "program": "UPET 0.3.1; MACE 0.3.16; ASE 3.30", "values": {"formation energy": -2.377}, "minus_measured": {"formation energy": 0.373}, "vCPU_hours": 1.2, "longest_run": "The learned potentials MACE-MPA-0, PET-MAD, PET-OMat and PET-OMATPES, relaxation in each (98 atoms): 2.1 min on 4 vCPUs (Intel Xeon)", "time_is_shared_with": ["PET-MAD", "PET-OMATPES", "PET-OMat"]}, {"method": "PET-MAD (a learned potential that was trained on r²SCAN), at its own relaxed structure and not DFT's", "program": "UPET 0.3.1; MACE 0.3.16; ASE 3.30", "values": {"formation energy": -2.787}, "minus_measured": {"formation energy": -0.037}, "vCPU_hours": 1.2, "longest_run": "The learned potentials MACE-MPA-0, PET-MAD, PET-OMat and PET-OMATPES, relaxation in each (98 atoms): 2.1 min on 4 vCPUs (Intel Xeon)", "time_is_shared_with": ["PET-OMATPES", "PET-OMat", "MACE-MPA-0"]}, {"method": "PET-OMat (a learned potential that was trained on PBE), at its own relaxed structure and not DFT's", "program": "UPET 0.3.1; MACE 0.3.16; ASE 3.30", "values": {"formation energy": -2.429}, "minus_measured": {"formation energy": 0.321}, "vCPU_hours": 1.2, "longest_run": "The learned potentials MACE-MPA-0, PET-MAD, PET-OMat and PET-OMATPES, relaxation in each (98 atoms): 2.1 min on 4 vCPUs (Intel Xeon)", "time_is_shared_with": ["PET-MAD", "PET-OMATPES", "MACE-MPA-0"]}, {"method": "PET-OMATPES (a learned potential that was trained on r²SCAN), at its own relaxed structure and not DFT's", "program": "UPET 0.3.1; MACE 0.3.16; ASE 3.30", "values": {"formation energy": -2.617}, "minus_measured": {"formation energy": 0.133}, "vCPU_hours": 1.2, "longest_run": "The learned potentials MACE-MPA-0, PET-MAD, PET-OMat and PET-OMATPES, relaxation in each (98 atoms): 2.1 min on 4 vCPUs (Intel Xeon)", "time_is_shared_with": ["PET-MAD", "PET-OMat", "MACE-MPA-0"]}], "the local density approximation": [{"method": "LDA", "program": "our DFT code", "notes": ["Its PAW files were made for PBE, and in tests two programs' LDA formation energies typically differed by 0.01 eV per atom, and by 0.02 in oxides."], "values": {"formation energy": -2.896}, "minus_measured": {"formation energy": -0.146}, "volume_above_measured_percent": -3.2, "vCPU_hours": 1.1, "longest_run": "Our DFT code, LDA relaxation (48 atoms, 45 k-points, 13 steps): 82 s on 16 vCPUs (AMD EPYC)"}], "GGAs": [{"method": "BLYP", "program": "our DFT code", "values": {"formation energy": -2.697}, "minus_measured": {"formation energy": 0.053}, "volume_above_measured_percent": 5.3, "vCPU_hours": 0.82, "longest_run": "Our DFT code, BLYP relaxation (48 atoms, 45 k-points, 11 steps): 70 s on 16 vCPUs (AMD EPYC)"}, {"method": "PBE", "program": "VASP 6.6.1", "values": {"formation energy": -2.536}, "minus_measured": {"formation energy": 0.214}, "volume_above_measured_percent": 2.2}, {"method": "PBE", "program": "our DFT code", "values": {"formation energy": -2.532}, "minus_measured": {"formation energy": 0.218}, "volume_above_measured_percent": 2.2, "vCPU_hours": 0.71, "longest_run": "Our DFT code, PBE single point (48 atoms, 24 k-points, spin-polarised): 45 s on 4 vCPUs (AMD EPYC)"}, {"method": "PBEsol", "program": "our DFT code", "values": {"formation energy": -2.611}, "minus_measured": {"formation energy": 0.139}, "volume_above_measured_percent": -0.9, "vCPU_hours": 1.2, "longest_run": "Our DFT code, PBEsol relaxation (48 atoms, 45 k-points, 14 steps): 2.3 min on 16 vCPUs (Intel Xeon)"}, {"method": "PBEsol", "program": "VASP 6.6.1", "values": {"formation energy": -2.62}, "minus_measured": {"formation energy": 0.13}, "volume_above_measured_percent": -0.8}, {"method": "revPBE", "program": "our DFT code", "values": {"formation energy": -2.37}, "minus_measured": {"formation energy": 0.38}, "volume_above_measured_percent": 3.8, "vCPU_hours": 1.1, "longest_run": "Our DFT code, revPBE relaxation (48 atoms, 45 k-points, 10 steps): 2.4 min on 16 vCPUs (Intel Xeon)"}, {"method": "RPBE", "program": "our DFT code", "values": {"formation energy": -2.359}, "minus_measured": {"formation energy": 0.391}, "volume_above_measured_percent": 4.4, "vCPU_hours": 1.5, "longest_run": "Our DFT code, RPBE relaxation (48 atoms, 45 k-points, 10 steps): 2.5 min on 16 vCPUs (Intel Xeon)"}], "GGAs with dispersion forces": [{"method": "BEEF-vdW", "program": "VASP 6.6.1", "values": {"formation energy": -2.527}, "minus_measured": {"formation energy": 0.223}, "volume_above_measured_percent": 3.3}, {"method": "optB86b-vdW", "program": "VASP 6.6.1", "values": {"formation energy": -2.719}, "minus_measured": {"formation energy": 0.031}, "volume_above_measured_percent": 0.7}, {"method": "optB88-vdW", "program": "VASP 6.6.1", "values": {"formation energy": -2.817}, "minus_measured": {"formation energy": -0.067}, "volume_above_measured_percent": 1.7}, {"method": "PBE+D3", "program": "our DFT code", "values": {"formation energy": -2.539}, "minus_measured": {"formation energy": 0.211}, "volume_above_measured_percent": 0.5, "vCPU_hours": 0.67, "longest_run": "Our DFT code, PBE+D3 single point (48 atoms, 24 k-points, spin-polarised): 98 s on 4 vCPUs (Intel Xeon)"}, {"method": "rev-vdW-DF2", "program": "VASP 6.6.1", "values": {"formation energy": -2.71}, "minus_measured": {"formation energy": 0.04}, "volume_above_measured_percent": 0.9}, {"method": "revPBE+D3", "program": "our DFT code", "values": {"formation energy": -2.399}, "minus_measured": {"formation energy": 0.351}, "volume_above_measured_percent": 0.3, "vCPU_hours": 0.82, "longest_run": "Our DFT code, revPBE+D3 relaxation (48 atoms, 45 k-points, 8 steps): 83 s on 16 vCPUs (Intel Xeon)"}, {"method": "rVV10", "program": "VASP 6.6.1", "values": {"formation energy": -2.754}, "minus_measured": {"formation energy": -0.004}, "volume_above_measured_percent": 3.7}, {"method": "vdW-DF-cx", "program": "VASP 6.6.1", "values": {"formation energy": -2.652}, "minus_measured": {"formation energy": 0.098}, "volume_above_measured_percent": -0.2}, {"method": "vdW-DF2", "program": "VASP 6.6.1", "values": {"formation energy": -2.898}, "minus_measured": {"formation energy": -0.148}, "volume_above_measured_percent": 7.3}, {"method": "vdW-DF3-opt2", "program": "VASP 6.6.1", "values": {"formation energy": -2.748}, "minus_measured": {"formation energy": 0.002}, "volume_above_measured_percent": 0.5}, {"method": "BEEF-vdW, with its ensemble's spread", "program": "VASP 6.6.1", "relaxed_again_from": "r²SCAN", "uncertainty_of_the_calculation": {"formation energy": 0.29}, "values": {"formation energy": -2.527}, "minus_measured": {"formation energy": 0.223}}], "meta-GGAs": [{"method": "LAK", "program": "VASP 6.6.1", "values": {"formation energy": -2.864}, "minus_measured": {"formation energy": -0.114}, "volume_above_measured_percent": 3.2}, {"method": "MS2", "program": "VASP 6.6.1", "values": {"formation energy": -2.618}, "minus_measured": {"formation energy": 0.132}, "volume_above_measured_percent": 0.2}, {"method": "revTPSS", "program": "VASP 6.6.1", "notes": ["In our tests this functional took one or more elements, which it isn't run on, to energies that seem too low by over 0.1 eV per atom. A compound could do the same."], "values": {"formation energy": -2.52}, "minus_measured": {"formation energy": 0.23}, "volume_above_measured_percent": 1.0}, {"method": "r²SCAN", "program": "our DFT code", "values": {"formation energy": -2.789, "cohesive energy": 6.83}, "minus_measured": {"formation energy": -0.039, "cohesive energy": -0.14}, "volume_above_measured_percent": 0.5, "vCPU_hours": 1.2, "longest_run": "Our DFT code, r²SCAN single point (48 atoms, 24 k-points, spin-polarised, light settings): 1.7 min on 16 vCPUs (Intel Xeon)"}, {"method": "r²SCAN", "program": "VASP 6.6.1", "values": {"formation energy": -2.801, "cohesive energy": 6.81}, "minus_measured": {"formation energy": -0.051, "cohesive energy": -0.16}, "volume_above_measured_percent": 0.5}, {"method": "r²SCAN", "program": "ABINIT 10.8.3", "notes": ["With this program's PAW files, the formation energies of some oxides, nitrides and fluorides lay 0.04 to 0.07 eV per atom from another program's in tests."], "values": {"formation energy": -2.796}, "minus_measured": {"formation energy": -0.046}, "volume_above_measured_percent": 0.3}, {"method": "r²SCAN+D3", "program": "our DFT code", "values": {"formation energy": -2.795}, "minus_measured": {"formation energy": -0.045}, "volume_above_measured_percent": -0.2, "vCPU_hours": 1.3, "longest_run": "Our DFT code, r²SCAN+D3 single point (48 atoms, 24 k-points, spin-polarised, light settings): 2.0 min on 16 vCPUs (Intel Xeon)"}, {"method": "r²SCAN+D4", "program": "our DFT code", "values": {"formation energy": -2.837}, "minus_measured": {"formation energy": -0.087}, "volume_above_measured_percent": -0.1, "vCPU_hours": 1.0, "longest_run": "Our DFT code, r²SCAN+D4 relaxation (48 atoms, 45 k-points, 7 steps): 60 s on 16 vCPUs (AMD EPYC)"}, {"method": "r²SCAN+rVV10", "program": "our DFT code", "values": {"formation energy": -2.835, "cohesive energy": 6.99}, "minus_measured": {"formation energy": -0.085, "cohesive energy": 0.02}, "volume_above_measured_percent": -0.2, "vCPU_hours": 1.6, "longest_run": "Our DFT code, r²SCAN+rVV10 relaxation (48 atoms, 45 k-points, 10 steps): 93 s on 16 vCPUs (AMD EPYC)"}, {"method": "SCAN", "program": "VASP 6.6.1", "values": {"formation energy": -2.813}, "minus_measured": {"formation energy": -0.063}, "volume_above_measured_percent": 0.1}], "hybrid functionals": [{"method": "B3LYP", "program": "our DFT code", "values": {"formation energy": -2.846}, "minus_measured": {"formation energy": -0.096}, "volume_above_measured_percent": 2.2, "vCPU_hours": 24, "longest_run": "Our DFT code, B3LYP relaxation (48 atoms, 3×3×3 k-mesh, 8 steps): 17 min on 32 vCPUs (Intel Xeon)"}, {"method": "HSE06", "program": "our DFT code", "values": {"formation energy": -2.649}, "minus_measured": {"formation energy": 0.101}, "volume_above_measured_percent": -0.6, "vCPU_hours": 22, "longest_run": "Our DFT code, HSE06 relaxation (48 atoms, 3×3×3 k-mesh, 7 steps): 15 min on 32 vCPUs (AMD EPYC)"}, {"method": "HSE06", "program": "VASP 6.6.1", "values": {"formation energy": -2.654}, "minus_measured": {"formation energy": 0.096}, "volume_above_measured_percent": -0.7}, {"method": "HSE06+D3", "program": "our DFT code", "values": {"formation energy": -2.61}, "minus_measured": {"formation energy": 0.14}, "volume_above_measured_percent": -2.4, "vCPU_hours": 19, "longest_run": "Our DFT code, HSE06+D3 relaxation (48 atoms, 3×3×3 k-mesh, 9 steps): 14 min on 32 vCPUs (AMD EPYC)"}, {"method": "HSEsol", "program": "our DFT code", "values": {"formation energy": -2.729}, "minus_measured": {"formation energy": 0.021}, "volume_above_measured_percent": -2.5, "vCPU_hours": 20, "longest_run": "Our DFT code, HSEsol relaxation (48 atoms, 3×3×3 k-mesh, 7 steps): 13 min on 32 vCPUs (Intel Xeon)"}, {"method": "PBE0", "program": "our DFT code", "values": {"formation energy": -2.674}, "minus_measured": {"formation energy": 0.076}, "volume_above_measured_percent": -0.6, "vCPU_hours": 26, "longest_run": "Our DFT code, PBE0 relaxation (48 atoms, 3×3×3 k-mesh, 7 steps): 16 min on 32 vCPUs (Intel Xeon)"}, {"method": "r²SCAN0", "program": "our DFT code", "values": {"formation energy": -2.848}, "minus_measured": {"formation energy": -0.098}, "volume_above_measured_percent": -1.4, "vCPU_hours": 32, "longest_run": "Our DFT code, r²SCAN0 relaxation (48 atoms, 3×3×3 k-mesh, 9 steps): 30 min on 32 vCPUs (Intel Xeon)"}, {"method": "r²SCANh", "program": "our DFT code", "values": {"formation energy": -2.81}, "minus_measured": {"formation energy": -0.06}, "volume_above_measured_percent": -0.3, "vCPU_hours": 24, "longest_run": "Our DFT code, r²SCANh relaxation (48 atoms, 3×3×3 k-mesh, 6 steps): 17 min on 32 vCPUs (Intel Xeon)"}], "quantum Monte Carlo and coupled clusters": [{"method": "diffusion Monte Carlo", "program": "QMCPACK 4.4.0; Quantum ESPRESSO 7.5", "structure_from": "r²SCAN", "uncertainty_of_the_calculation": {"cohesive energy": 0.08}, "notes": ["In our tests, compounds of Nb, Mo, Rh, Pd, W and Pt were bound too weakly, by up to 1.5 eV for each such atom, so the cohesive energy of NbO₂ may be up to 0.50 eV per atom too low, beyond its error."], "values": {"cohesive energy": 6.85}, "minus_measured": {"cohesive energy": -0.12}}]}, "without_a_value": [{"methods": ["AM05 in VASP"], "why": "It ran, and gave no value of this that we count. Its report says: Elemental O couldn't be calculated in AM05, so there is no formation energy."}, {"methods": ["r²SCAN-L in VASP"], "why": "Our set-up doesn't run it."}, {"methods": ["OFR2 in VASP"], "why": "Our set-up doesn't run it."}, {"methods": ["AFQMC on cohesion, on r²SCAN in our DFT code"], "why": "Our set-up doesn't run it: Its cell has over 96 electrons to be walked, which is too many for the memory that a run is given here, in the larger basis that a cohesive energy needs."}, {"methods": ["the RPA on formation and cohesion, on r²SCAN in our DFT code"], "why": "Our set-up doesn't run it: For the cell of this crystal, with 48 atoms in 564 Å³, one of the RPA's runs could outlast the 20 hours on 32 vCPUs that a run is given here. The time also goes by a cell's electrons and its symmetry."}]}